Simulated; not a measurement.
{"formula": "NiO", "space_group": "Fm-3m", "property": "magnetic order and moments", "units": {"spin moment of Ni": "μB"}, "notes": ["A real order can be non-collinear, or repeat over a longer distance than any of the few arrangements that are calculated.", "An ordered moment that is measured by neutrons includes the orbital part, and in an antiferromagnet is lowered by zero-point fluctuations of the spins, while a calculated one is the spin within a sphere.", "An atom's calculated moment is the spin within a sphere whose radius is about 0.4 of its shortest bond. That isn't what is measured: in an ionic crystal it leaves out part of the ion's spin, a tenth in one test. So no difference from a measured moment is worked out.", "A calculated order is given here only by its sort, so an antiferromagnetic one may have another pattern than the measured one.", "The measured volume is a single paper's, mostly at room temperature, and other papers' can differ from it by 1 or 2%.", "A ground state's magnetic order is among collinear orders.", "A ground state's spin moment of Ni is of the spin within an atomic sphere.", "A hybrid's magnetic order is among a few collinear orders from r²SCAN's search.", "The starting structure is a measured one from the Crystallography Open Database, with 2 atoms in the primitive cell.", "The ground states with a U are in r²SCAN+U (U = 2.4 eV on Ni) and PBE+U (U = 6.2 eV on Ni).", "Each ground state has the lowest of a few collinear magnetic orders, which needn't be the real crystal's.", "A method without structure_from relaxed the crystal itself. Its time sums all of its runs on this crystal, with any search of magnetic orders. A method with structure_from starts from that ground state, whose runs its time leaves out, and so does one with relaxed_again_from, which then relaxes the crystal by its own method. Runs on elements and free atoms, which many crystals share, are mostly left out too. Machines differ, so like runs' times can differ severalfold. K-points are counted before symmetry."], "caution": "Some of these results are doubtful; see the notes after them.", "measured": [{"quantity": "magnetic order", "value": "antiferromagnetic", "conditions": "in a type-II pattern", "source": "quoted by Daradkeh et al., ACS Omega, 2025"}, {"quantity": "ordered moment of Ni", "value": 1.94, "conditions": "at 2 K, by neutron diffraction, on a powder", "source": "Pomjakushin, Acta Crystallographica Section B: Structural Science, Crystal Engineering and Materials, 2024"}], "calculated": {"the local density approximation": [{"method": "LDA", "program": "our DFT code", "values": {"magnetic order": "antiferromagnetic", "spin moment of Ni": 1.14}, "volume_above_measured_percent": -8.1, "vCPU_hours": 0.21, "longest_run": "Our DFT code, LDA relaxation (2 atoms, 17×17×17 k-mesh, spin-polarised, 6 steps): 63 s on 4 vCPUs (Intel Xeon)"}], "GGAs": [{"method": "AM05", "program": "VASP 6.6.1", "values": {"magnetic order": "antiferromagnetic", "spin moment of Ni": 1.23}, "volume_above_measured_percent": -4.2}, {"method": "BLYP", "program": "our DFT code", "values": {"magnetic order": "antiferromagnetic", "spin moment of Ni": 1.38}, "volume_above_measured_percent": 5.5, "vCPU_hours": 0.12, "longest_run": "Our DFT code, BLYP relaxation (2 atoms, 17×17×17 k-mesh, spin-polarised, 7 steps): 23 s on 4 vCPUs (Intel Xeon)"}, {"method": "PBE", "program": "VASP 6.6.1", "values": {"magnetic order": "antiferromagnetic", "spin moment of Ni": 1.37}, "volume_above_measured_percent": 1.2}, {"method": "PBE", "program": "our DFT code", "values": {"magnetic order": "antiferromagnetic", "spin moment of Ni": 1.37}, "volume_above_measured_percent": 1.1, "vCPU_hours": 0.14, "longest_run": "Our DFT code, PBE single point with band energies (4 atoms, 1,323 k-points, bands at 302 k-points, spin-polarised): 20 s on 4 vCPUs (Intel Xeon)"}, {"method": "PBEsol", "program": "our DFT code", "values": {"magnetic order": "antiferromagnetic", "spin moment of Ni": 1.29}, "volume_above_measured_percent": -4.1, "vCPU_hours": 0.31, "longest_run": "Our DFT code, PBEsol relaxation (2 atoms, 17×17×17 k-mesh, spin-polarised, 7 steps): 71 s on 4 vCPUs (Intel Xeon)"}, {"method": "PBEsol", "program": "VASP 6.6.1", "values": {"magnetic order": "antiferromagnetic", "spin moment of Ni": 1.29}, "volume_above_measured_percent": -3.8}, {"method": "revPBE", "program": "our DFT code", "values": {"magnetic order": "antiferromagnetic", "spin moment of Ni": 1.4}, "volume_above_measured_percent": 3.7, "vCPU_hours": 0.17, "longest_run": "Our DFT code, revPBE relaxation (2 atoms, 22×22×22 k-mesh, spin-polarised, 4 steps): 50 s on 4 vCPUs (Intel Xeon)"}, {"method": "RPBE", "program": "our DFT code", "values": {"magnetic order": "antiferromagnetic", "spin moment of Ni": 1.41}, "volume_above_measured_percent": 4.7, "vCPU_hours": 0.11, "longest_run": "Our DFT code, RPBE relaxation (2 atoms, 22×22×22 k-mesh, spin-polarised, 4 steps): 17 s on 4 vCPUs (Intel Xeon)"}], "GGAs with dispersion forces": [{"method": "BEEF-vdW", "program": "VASP 6.6.1", "values": {"magnetic order": "antiferromagnetic", "spin moment of Ni": 1.42}, "volume_above_measured_percent": 3.7}, {"method": "optB86b-vdW", "program": "VASP 6.6.1", "values": {"magnetic order": "antiferromagnetic", "spin moment of Ni": 1.32}, "volume_above_measured_percent": -1.4}, {"method": "optB88-vdW", "program": "VASP 6.6.1", "values": {"magnetic order": "antiferromagnetic", "spin moment of Ni": 1.35}, "volume_above_measured_percent": 0.4}, {"method": "PBE+D3", "program": "our DFT code", "caution": "Some of these results are doubtful; see the notes after them.", "values": {"magnetic order": "antiferromagnetic", "spin moment of Ni": 1.36}, "volume_above_measured_percent": -0.5, "vCPU_hours": 0.12, "longest_run": "Our DFT code, PBE+D3 relaxation (2 atoms, 22×22×22 k-mesh, spin-polarised, 4 steps): 20 s on 4 vCPUs (Intel Xeon)"}, {"method": "rev-vdW-DF2", "program": "VASP 6.6.1", "values": {"magnetic order": "antiferromagnetic", "spin moment of Ni": 1.32}, "volume_above_measured_percent": -1.0}, {"method": "revPBE+D3", "program": "our DFT code", "caution": "Some of these results are doubtful; see the notes after them.", "values": {"magnetic order": "antiferromagnetic", "spin moment of Ni": 1.38}, "volume_above_measured_percent": 0.1, "vCPU_hours": 0.19, "longest_run": "Our DFT code, revPBE+D3 relaxation (2 atoms, 22×22×22 k-mesh, spin-polarised, 6 steps): 53 s on 4 vCPUs (Intel Xeon)"}, {"method": "rVV10", "program": "VASP 6.6.1", "values": {"magnetic order": "antiferromagnetic", "spin moment of Ni": 1.39}, "volume_above_measured_percent": 3.4}, {"method": "vdW-DF-cx", "program": "VASP 6.6.1", "values": {"magnetic order": "antiferromagnetic", "spin moment of Ni": 1.3}, "volume_above_measured_percent": -2.8}, {"method": "vdW-DF2", "program": "VASP 6.6.1", "values": {"magnetic order": "antiferromagnetic", "spin moment of Ni": 1.41}, "volume_above_measured_percent": 9.3}, {"method": "vdW-DF3-opt2", "program": "VASP 6.6.1", "values": {"magnetic order": "antiferromagnetic", "spin moment of Ni": 1.31}, "volume_above_measured_percent": -1.5}], "meta-GGAs": [{"method": "LAK", "program": "VASP 6.6.1", "values": {"magnetic order": "antiferromagnetic", "spin moment of Ni": 1.63}, "volume_above_measured_percent": 3.4}, {"method": "MS2", "program": "VASP 6.6.1", "values": {"magnetic order": "antiferromagnetic", "spin moment of Ni": 1.57}, "volume_above_measured_percent": -1.1}, {"method": "revTPSS", "program": "VASP 6.6.1", "values": {"magnetic order": "antiferromagnetic", "spin moment of Ni": 1.46}, "volume_above_measured_percent": -1.5}, {"method": "r²SCAN", "program": "our DFT code", "values": {"magnetic order": "antiferromagnetic", "spin moment of Ni": 1.57}, "volume_above_measured_percent": -1.0, "vCPU_hours": 0.14, "longest_run": "Our DFT code, r²SCAN single point (2 atoms, 18×18×18 k-mesh, spin-polarised): 18 s on 4 vCPUs (Intel Xeon)"}, {"method": "r²SCAN", "program": "VASP 6.6.1", "values": {"magnetic order": "antiferromagnetic", "spin moment of Ni": 1.58}, "volume_above_measured_percent": -0.9}, {"method": "r²SCAN", "program": "ABINIT 10.8.3", "values": {"magnetic order": "antiferromagnetic", "spin moment of Ni": 1.58}, "volume_above_measured_percent": -0.9}, {"method": "r²SCAN+D3", "program": "our DFT code", "caution": "Some of these results are doubtful; see the notes after them.", "values": {"magnetic order": "antiferromagnetic", "spin moment of Ni": 1.57}, "volume_above_measured_percent": -1.6, "vCPU_hours": 0.14, "longest_run": "Our DFT code, r²SCAN+D3 single point (8 atoms, 256 k-points, spin-polarised, light settings): 15 s on 4 vCPUs (Intel Xeon)"}, {"method": "r²SCAN+D4", "program": "our DFT code", "values": {"magnetic order": "antiferromagnetic", "spin moment of Ni": 1.57}, "volume_above_measured_percent": -1.7, "vCPU_hours": 0.12, "longest_run": "Our DFT code, r²SCAN+D4 single point with band energies (4 atoms, 1,323 k-points, bands at 156 k-points, spin-polarised): 11 s on 4 vCPUs (Intel Xeon)"}, {"method": "r²SCAN+rVV10", "program": "our DFT code", "values": {"magnetic order": "antiferromagnetic", "spin moment of Ni": 1.57}, "volume_above_measured_percent": -2.0, "vCPU_hours": 0.24, "longest_run": "Our DFT code, r²SCAN+rVV10 relaxation (4 atoms, 256 k-points, spin-polarised, 5 steps): 43 s on 4 vCPUs (Intel Xeon)"}], "functionals with a Hubbard U": [{"method": "PBE+U", "program": "our DFT code", "values": {"magnetic order": "antiferromagnetic", "spin moment of Ni": 1.69}, "volume_above_measured_percent": 5.4, "vCPU_hours": 0.13, "longest_run": "Our DFT code, PBE+U relaxation (4 atoms, 256 k-points, spin-polarised, 4 steps): 15 s on 4 vCPUs (Intel Xeon)"}, {"method": "r²SCAN+U", "program": "our DFT code", "values": {"magnetic order": "antiferromagnetic", "spin moment of Ni": 1.66}, "volume_above_measured_percent": 0.4, "vCPU_hours": 0.076, "longest_run": "Our DFT code, r²SCAN+U single point with band energies (4 atoms, 1,323 k-points, bands at 156 k-points, spin-polarised): 9 s on 4 vCPUs (Intel Xeon)"}, {"method": "PBEsol with its own U and V", "program": "our DFT code", "structure_from": "r²SCAN+U", "calculation": "linear response for U and V", "magnetic_order_of_its_ground_state": "antiferromagnetic", "values": {"spin moment of Ni": 1.67}, "vCPU_hours": 0.068, "longest_run": "Our DFT code, PBEsol+U+V self-consistent Hubbard parameters by DFPT with ground states and bands (4 atoms, 32 k-points, 16-point q-mesh, spin-polarised): 61 s on 4 vCPUs (Intel Xeon)"}, {"method": "r²SCAN with its own U and V", "program": "our DFT code", "structure_from": "r²SCAN+U", "calculation": "linear response for U and V in r²SCAN", "magnetic_order_of_its_ground_state": "antiferromagnetic", "values": {"spin moment of Ni": 1.73}, "vCPU_hours": 0.73, "longest_run": "Our DFT code, r²SCAN+U+V self-consistent Hubbard parameters by finite-difference linear response in the cell and a supercell, with ground states and bands (32 atoms, 4 k-points, spin-polarised): 2.7 min on 16 vCPUs (Intel Xeon)"}], "hybrid functionals": [{"method": "B3LYP", "program": "our DFT code", "values": {"magnetic order": "antiferromagnetic", "spin moment of Ni": 1.64}, "volume_above_measured_percent": 3.1, "vCPU_hours": 1.1, "longest_run": "Our DFT code, B3LYP relaxation (4 atoms, 256 k-points, spin-polarised, 5 steps): 70 s on 16 vCPUs (Intel Xeon)"}, {"method": "HSE06", "program": "our DFT code", "values": {"magnetic order": "antiferromagnetic", "spin moment of Ni": 1.68}, "volume_above_measured_percent": -0.2, "vCPU_hours": 0.97, "longest_run": "Our DFT code, HSE06 relaxation (4 atoms, 256 k-points, spin-polarised, 4 steps): 50 s on 16 vCPUs (Intel Xeon)"}, {"method": "HSE06+D3", "program": "our DFT code", "caution": "Some of these results are doubtful; see the notes after them.", "values": {"magnetic order": "antiferromagnetic", "spin moment of Ni": 1.68}, "volume_above_measured_percent": -1.6, "vCPU_hours": 1.4, "longest_run": "Our DFT code, r²SCAN+rVV10 single point with band energies (4 atoms, 1,323 k-points, bands at 37 k-points, spin-polarised): 2.5 min on 4 vCPUs (Intel Xeon)"}, {"method": "HSEsol", "program": "our DFT code", "values": {"magnetic order": "antiferromagnetic", "spin moment of Ni": 1.66}, "volume_above_measured_percent": -3.5, "vCPU_hours": 1.4, "longest_run": "Our DFT code, HSEsol relaxation (4 atoms, 256 k-points, spin-polarised, 5 steps): 75 s on 16 vCPUs (Intel Xeon)"}, {"method": "PBE0", "program": "our DFT code", "values": {"magnetic order": "antiferromagnetic", "spin moment of Ni": 1.68}, "volume_above_measured_percent": -0.2, "vCPU_hours": 2.7, "longest_run": "Our DFT code, PBE0 relaxation (4 atoms, 256 k-points, spin-polarised, 4 steps): 3.2 min on 16 vCPUs (Intel Xeon)"}, {"method": "r²SCAN0", "program": "our DFT code", "values": {"magnetic order": "antiferromagnetic", "spin moment of Ni": 1.72}, "volume_above_measured_percent": -1.4, "vCPU_hours": 1.1, "longest_run": "Our DFT code, r²SCAN0 relaxation (4 atoms, 256 k-points, spin-polarised, 4 steps): 75 s on 16 vCPUs (Intel Xeon)"}, {"method": "r²SCANh", "program": "our DFT code", "values": {"magnetic order": "antiferromagnetic", "spin moment of Ni": 1.65}, "volume_above_measured_percent": -1.1, "vCPU_hours": 1.0, "longest_run": "Our DFT code, r²SCANh relaxation (2 atoms, 8×8×8 k-mesh, spin-polarised, 4 steps): 77 s on 16 vCPUs (Intel Xeon)"}]}, "without_a_value": [{"methods": ["SCAN in VASP"], "why": "Our set-up doesn't run it."}, {"methods": ["r²SCAN-L in VASP"], "why": "Our set-up doesn't run it."}, {"methods": ["OFR2 in VASP"], "why": "Our set-up doesn't run it."}], "notes_on_the_results": {"notes_on_several_methods": [{"methods": ["PBE+D3", "revPBE+D3", "r²SCAN+D3", "HSE06+D3"], "note": "D3's coefficients change steeply with this crystal's size, which may have given it a false cell, energy, modulus or magnetic order."}]}}